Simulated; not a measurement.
{"formula": "YTiO3", "space_group": "Pnma", "property": "cell", "units": {"volume": "Å³ per atom", "a": "Å", "b": "Å", "c": "Å"}, "notes": ["The measured volume is a single paper's, mostly at room temperature, and other papers' can differ from it by 1 or 2%.", "A calculated cell leaves out zero-point and thermal expansion, unless its method names them.", "The starting structure is a measured one from the Crystallography Open Database, with 20 atoms in the primitive cell.", "The ground states with a U are in r²SCAN+U (U = 1.4 eV on Ti).", "Each ground state has the lowest of a few collinear magnetic orders, which needn't be the real crystal's.", "A method without structure_from relaxed the crystal itself. Its time sums all of its runs on this crystal, with any search of magnetic orders. A method with structure_from starts from that ground state, whose runs its time leaves out, and so does one with relaxed_again_from, which then relaxes the crystal by its own method. Runs on elements and free atoms, which many crystals share, are mostly left out too. Machines differ, so like runs' times can differ severalfold. K-points are counted before symmetry."], "notes_on_several_methods": [{"methods": ["LDA", "BLYP", "PBE", "PBEsol", "revPBE", "RPBE", "BEEF-vdW", "optB86b-vdW", "PBE+D3", "rev-vdW-DF2", "revPBE+D3", "rVV10", "vdW-DF-cx", "vdW-DF2", "vdW-DF3-opt2", "revTPSS"], "note": "The ground state's runs didn't search the filling of the open d or f shell, so a state of lower energy, perhaps with a gap, may have been missed."}], "measured": [{"quantity": "volume", "value": 11.55, "conditions": "at 293 K", "source": "Hester et al., Acta Crystallographica B, 1997; COD 2101923"}, {"quantity": "a", "value": 5.689, "conditions": "at 293 K", "source": "Hester et al., Acta Crystallographica B, 1997; COD 2101923"}, {"quantity": "b", "value": 7.609, "conditions": "at 293 K", "source": "Hester et al., Acta Crystallographica B, 1997; COD 2101923"}, {"quantity": "c", "value": 5.335, "conditions": "at 293 K", "source": "Hester et al., Acta Crystallographica B, 1997; COD 2101923"}], "calculated": {"the local density approximation": [{"method": "LDA", "program": "our DFT code", "values": {"volume": 10.92, "a": 5.585, "b": 7.509, "c": 5.208}, "minus_measured": {"volume": -0.63, "a": -0.104, "b": -0.1, "c": -0.127}, "volume_above_measured_percent": -5.4, "magnetic_order": "antiferromagnetic", "vCPU_hours": 5.8, "longest_run": "Our DFT code, LDA single point (20 atoms, 90 k-points, spin-polarised, light settings): 2.7 min on 16 vCPUs (Intel Xeon)"}], "GGAs": [{"method": "BLYP", "program": "our DFT code", "values": {"volume": 12.04, "a": 5.744, "b": 7.777, "c": 5.39}, "minus_measured": {"volume": 0.49, "a": 0.055, "b": 0.168, "c": 0.055}, "volume_above_measured_percent": 4.3, "magnetic_order": "ferromagnetic", "vCPU_hours": 5.2, "longest_run": "Our DFT code, BLYP relaxation (40 atoms, 96 k-points, spin-polarised, 7 steps): 3.5 min on 16 vCPUs (AMD EPYC)"}, {"method": "PBE", "program": "our DFT code", "values": {"volume": 11.68, "a": 5.703, "b": 7.681, "c": 5.331}, "minus_measured": {"volume": 0.13, "a": 0.014, "b": 0.072, "c": -0.004}, "volume_above_measured_percent": 1.1, "magnetic_order": "ferromagnetic", "vCPU_hours": 4.9, "longest_run": "Our DFT code, PBE relaxation (40 atoms, 96 k-points, spin-polarised, 9 steps): 5.1 min on 16 vCPUs (Intel Xeon)"}, {"method": "PBEsol", "program": "our DFT code", "values": {"volume": 11.27, "a": 5.649, "b": 7.576, "c": 5.264}, "minus_measured": {"volume": -0.28, "a": -0.04, "b": -0.033, "c": -0.071}, "volume_above_measured_percent": -2.4, "magnetic_order": "ferromagnetic, undecided", "vCPU_hours": 5.6, "longest_run": "Our DFT code, PBEsol relaxation (40 atoms, 96 k-points, spin-polarised, 9 steps): 5.0 min on 16 vCPUs (Intel Xeon)"}, {"method": "revPBE", "program": "our DFT code", "values": {"volume": 11.9, "a": 5.731, "b": 7.739, "c": 5.364}, "minus_measured": {"volume": 0.35, "a": 0.042, "b": 0.13, "c": 0.029}, "volume_above_measured_percent": 3.0, "magnetic_order": "ferromagnetic", "vCPU_hours": 5.4, "longest_run": "Our DFT code, revPBE relaxation (40 atoms, 96 k-points, spin-polarised, 7 steps): 5.7 min on 16 vCPUs (Intel Xeon)"}, {"method": "RPBE", "program": "our DFT code", "values": {"volume": 11.98, "a": 5.742, "b": 7.76, "c": 5.377}, "minus_measured": {"volume": 0.43, "a": 0.053, "b": 0.151, "c": 0.042}, "volume_above_measured_percent": 3.7, "magnetic_order": "ferromagnetic", "vCPU_hours": 5.0, "longest_run": "Our DFT code, RPBE relaxation (40 atoms, 96 k-points, spin-polarised, 10 steps): 6.0 min on 16 vCPUs (Intel Xeon)"}, {"method": "PBEsol, at 300 K with vibrations, on the crystal relaxed again in that", "program": "Our DFT code; the learned potential PET-OMat", "relaxed_again_from": "r²SCAN+U", "calculation": "quasi-harmonic phonons", "magnetic_order_of_its_ground_state": "ferromagnetic", "notes": ["Learned potentials only chose its wavevectors and screened its stability."], "values": {"volume": 11.39}, "details": {"volume": "and 11.27 without them"}, "minus_measured": {"volume": -0.16}, "vCPU_hours": 8.3, "H100_GPU_hours": 0.0016, "longest_run": "Our DFT code, PBEsol relaxation (20 atoms, 180 k-points, spin-polarised, 7 steps): 9.3 min on 4 vCPUs (Intel Xeon Platinum 8175M)"}], "GGAs with dispersion forces": [{"method": "BEEF-vdW", "program": "VASP 6.6.1", "values": {"volume": 11.81, "a": 5.728, "b": 7.706, "c": 5.352}, "minus_measured": {"volume": 0.26, "a": 0.039, "b": 0.097, "c": 0.017}, "volume_above_measured_percent": 2.3, "magnetic_order": "ferromagnetic"}, {"method": "optB86b-vdW", "program": "VASP 6.6.1", "values": {"volume": 11.42, "a": 5.673, "b": 7.603, "c": 5.294}, "minus_measured": {"volume": -0.13, "a": -0.016, "b": -0.006, "c": -0.041}, "volume_above_measured_percent": -1.1, "magnetic_order": "ferromagnetic"}, {"method": "PBE+D3", "program": "our DFT code", "values": {"volume": 11.43, "a": 5.678, "b": 7.612, "c": 5.289}, "minus_measured": {"volume": -0.12, "a": -0.011, "b": 0.003, "c": -0.046}, "volume_above_measured_percent": -1.0, "magnetic_order": "ferromagnetic", "vCPU_hours": 6.5, "longest_run": "Our DFT code, PBE+D3 relaxation (40 atoms, 96 k-points, spin-polarised, 9 steps): 8.6 min on 16 vCPUs (Intel Xeon)"}, {"method": "rev-vdW-DF2", "program": "VASP 6.6.1", "values": {"volume": 11.49, "a": 5.683, "b": 7.622, "c": 5.305}, "minus_measured": {"volume": -0.06, "a": -0.006, "b": 0.013, "c": -0.03}, "volume_above_measured_percent": -0.5, "magnetic_order": "ferromagnetic, undecided"}, {"method": "revPBE+D3", "program": "our DFT code", "values": {"volume": 11.41, "a": 5.681, "b": 7.605, "c": 5.281}, "minus_measured": {"volume": -0.14, "a": -0.008, "b": -0.004, "c": -0.054}, "volume_above_measured_percent": -1.2, "magnetic_order": "ferromagnetic", "vCPU_hours": 5.0, "longest_run": "Our DFT code, revPBE+D3 relaxation (40 atoms, 96 k-points, spin-polarised, 7 steps): 3.2 min on 16 vCPUs (Intel Xeon)"}, {"method": "rVV10", "program": "VASP 6.6.1", "values": {"volume": 11.82, "a": 5.733, "b": 7.704, "c": 5.355}, "minus_measured": {"volume": 0.27, "a": 0.044, "b": 0.095, "c": 0.02}, "volume_above_measured_percent": 2.4, "magnetic_order": "ferromagnetic, undecided"}, {"method": "vdW-DF-cx", "program": "VASP 6.6.1", "values": {"volume": 11.35, "a": 5.663, "b": 7.592, "c": 5.282}, "minus_measured": {"volume": -0.2, "a": -0.026, "b": -0.017, "c": -0.053}, "volume_above_measured_percent": -1.7, "magnetic_order": "ferromagnetic, undecided"}, {"method": "vdW-DF2", "program": "VASP 6.6.1", "values": {"volume": 12.26, "a": 5.795, "b": 7.801, "c": 5.424}, "minus_measured": {"volume": 0.71, "a": 0.106, "b": 0.192, "c": 0.089}, "volume_above_measured_percent": 6.2, "magnetic_order": "ferromagnetic, undecided"}, {"method": "vdW-DF3-opt2", "program": "VASP 6.6.1", "values": {"volume": 11.44, "a": 5.677, "b": 7.608, "c": 5.296}, "minus_measured": {"volume": -0.11, "a": -0.012, "b": -0.001, "c": -0.039}, "volume_above_measured_percent": -1.0, "magnetic_order": "ferromagnetic, undecided"}], "meta-GGAs": [{"method": "LAK", "program": "VASP 6.6.1", "values": {"volume": 11.83, "a": 5.76, "b": 7.662, "c": 5.361}, "minus_measured": {"volume": 0.28, "a": 0.071, "b": 0.053, "c": 0.026}, "volume_above_measured_percent": 2.5, "magnetic_order": "ferromagnetic"}, {"method": "MS2", "program": "VASP 6.6.1", "values": {"volume": 11.5, "a": 5.707, "b": 7.589, "c": 5.309}, "minus_measured": {"volume": -0.05, "a": 0.018, "b": -0.02, "c": -0.026}, "volume_above_measured_percent": -0.4, "magnetic_order": "ferromagnetic"}, {"method": "revTPSS", "program": "VASP 6.6.1", "values": {"volume": 11.52, "a": 5.72, "b": 7.598, "c": 5.3}, "minus_measured": {"volume": -0.03, "a": 0.031, "b": -0.011, "c": -0.035}, "volume_above_measured_percent": -0.3, "magnetic_order": "ferromagnetic, undecided"}, {"method": "r²SCAN", "program": "our DFT code", "values": {"volume": 11.5, "a": 5.708, "b": 7.597, "c": 5.305}, "minus_measured": {"volume": -0.05, "a": 0.019, "b": -0.012, "c": -0.03}, "volume_above_measured_percent": -0.4, "magnetic_order": "ferromagnetic", "vCPU_hours": 3.8, "longest_run": "Our DFT code, r²SCAN relaxation (20 atoms, 180 k-points, spin-polarised, 7 steps): 2.5 min on 16 vCPUs (Intel Xeon)"}, {"method": "r²SCAN", "program": "VASP 6.6.1", "values": {"volume": 11.51, "a": 5.709, "b": 7.596, "c": 5.308}, "minus_measured": {"volume": -0.04, "a": 0.02, "b": -0.013, "c": -0.027}, "volume_above_measured_percent": -0.3, "magnetic_order": "ferromagnetic"}, {"method": "r²SCAN+D3", "program": "our DFT code", "values": {"volume": 11.39, "a": 5.696, "b": 7.567, "c": 5.285}, "minus_measured": {"volume": -0.16, "a": 0.007, "b": -0.042, "c": -0.05}, "volume_above_measured_percent": -1.4, "magnetic_order": "ferromagnetic", "vCPU_hours": 4.1, "longest_run": "Our DFT code, r²SCAN+D3 relaxation (20 atoms, 180 k-points, spin-polarised, 8 steps): 85 s on 16 vCPUs (AMD EPYC)"}, {"method": "r²SCAN+D4", "program": "our DFT code", "values": {"volume": 11.43, "a": 5.697, "b": 7.579, "c": 5.293}, "minus_measured": {"volume": -0.12, "a": 0.008, "b": -0.03, "c": -0.042}, "volume_above_measured_percent": -1.1, "magnetic_order": "ferromagnetic", "vCPU_hours": 3.5, "longest_run": "Our DFT code, r²SCAN+D4 relaxation (20 atoms, 200 k-points, spin-polarised, 4 steps): 96 s on 16 vCPUs (AMD EPYC)"}, {"method": "r²SCAN+rVV10", "program": "our DFT code", "values": {"volume": 11.41, "a": 5.701, "b": 7.571, "c": 5.288}, "minus_measured": {"volume": -0.14, "a": 0.012, "b": -0.038, "c": -0.047}, "volume_above_measured_percent": -1.2, "magnetic_order": "ferromagnetic", "vCPU_hours": 4.8, "longest_run": "Our DFT code, r²SCAN+rVV10 single point (40 atoms, 100 k-points, spin-polarised): 2.5 min on 16 vCPUs (Intel Xeon)"}, {"method": "SCAN", "program": "VASP 6.6.1", "values": {"volume": 11.46, "a": 5.703, "b": 7.582, "c": 5.302}, "minus_measured": {"volume": -0.09, "a": 0.014, "b": -0.027, "c": -0.033}, "volume_above_measured_percent": -0.7, "magnetic_order": "ferromagnetic"}], "functionals with a Hubbard U": [{"method": "r²SCAN+U", "program": "our DFT code", "values": {"volume": 11.62, "a": 5.725, "b": 7.613, "c": 5.332}, "minus_measured": {"volume": 0.07, "a": 0.036, "b": 0.004, "c": -0.003}, "volume_above_measured_percent": 0.6, "magnetic_order": "ferromagnetic", "vCPU_hours": 3.0, "longest_run": "Our DFT code, r²SCAN+U relaxation (20 atoms, 90 k-points, spin-polarised, 10 steps): 3.0 min on 16 vCPUs (AMD EPYC)"}, {"method": "r²SCAN+U, at 300 K with vibrations", "program": "Our DFT code; the learned potential PET-OMat", "structure_from": "r²SCAN+U", "calculation": "quasi-harmonic phonons", "magnetic_order_of_its_ground_state": "ferromagnetic", "notes": ["Learned potentials only chose its wavevectors and screened its stability."], "values": {"volume": 11.77}, "details": {"volume": "and 11.62 without them"}, "minus_measured": {"volume": 0.22}, "vCPU_hours": 16, "longest_run": "Our DFT code, r²SCAN+U single point (40 atoms, 54 k-points, spin-polarised): 5.2 min on 16 vCPUs (Intel Xeon)"}], "hybrid functionals": [{"method": "B3LYP", "program": "our DFT code", "values": {"volume": 11.83, "a": 5.727, "b": 7.693, "c": 5.371}, "minus_measured": {"volume": 0.28, "a": 0.038, "b": 0.084, "c": 0.036}, "volume_above_measured_percent": 2.5, "magnetic_order": "ferromagnetic", "vCPU_hours": 22, "longest_run": "Our DFT code, B3LYP relaxation (20 atoms, 32 k-points, spin-polarised, 9 steps): 18 min on 16 vCPUs (AMD EPYC)"}, {"method": "HSE06", "program": "our DFT code", "values": {"volume": 11.5, "a": 5.699, "b": 7.591, "c": 5.317}, "minus_measured": {"volume": -0.05, "a": 0.01, "b": -0.018, "c": -0.018}, "volume_above_measured_percent": -0.4, "magnetic_order": "ferromagnetic", "vCPU_hours": 23, "longest_run": "Our DFT code, HSE06 relaxation (20 atoms, 32 k-points, spin-polarised, 5 steps): 21 min on 16 vCPUs (Intel Xeon)"}, {"method": "HSE06+D3", "program": "our DFT code", "values": {"volume": 11.19, "a": 5.674, "b": 7.503, "c": 5.259}, "minus_measured": {"volume": -0.36, "a": -0.015, "b": -0.106, "c": -0.076}, "volume_above_measured_percent": -3.1, "magnetic_order": "ferromagnetic", "vCPU_hours": 19, "longest_run": "Our DFT code, HSE06+D3 relaxation (20 atoms, 32 k-points, spin-polarised, 7 steps): 18 min on 16 vCPUs (Intel Xeon)"}, {"method": "HSEsol", "program": "our DFT code", "values": {"volume": 11.22, "a": 5.671, "b": 7.511, "c": 5.267}, "minus_measured": {"volume": -0.33, "a": -0.018, "b": -0.098, "c": -0.068}, "volume_above_measured_percent": -2.9, "magnetic_order": "ferromagnetic", "vCPU_hours": 19, "longest_run": "Our DFT code, HSEsol relaxation (20 atoms, 32 k-points, spin-polarised, 6 steps): 22 min on 16 vCPUs (Intel Xeon)"}, {"method": "PBE0", "program": "our DFT code", "values": {"volume": 11.5, "a": 5.7, "b": 7.59, "c": 5.318}, "minus_measured": {"volume": -0.05, "a": 0.011, "b": -0.019, "c": -0.017}, "volume_above_measured_percent": -0.4, "magnetic_order": "ferromagnetic", "vCPU_hours": 28, "longest_run": "Our DFT code, PBE0 relaxation (20 atoms, 32 k-points, spin-polarised, 5 steps): 40 min on 16 vCPUs (Intel Xeon)"}, {"method": "r²SCAN0", "program": "our DFT code", "values": {"volume": 11.43, "a": 5.687, "b": 7.569, "c": 5.313}, "minus_measured": {"volume": -0.12, "a": -0.002, "b": -0.04, "c": -0.022}, "volume_above_measured_percent": -1.0, "magnetic_order": "ferromagnetic", "vCPU_hours": 18, "longest_run": "Our DFT code, r²SCAN0 relaxation (20 atoms, 32 k-points, spin-polarised, 6 steps): 14 min on 16 vCPUs (Intel Xeon)"}, {"method": "r²SCANh", "program": "our DFT code", "values": {"volume": 11.48, "a": 5.707, "b": 7.579, "c": 5.31}, "minus_measured": {"volume": -0.07, "a": 0.018, "b": -0.03, "c": -0.025}, "volume_above_measured_percent": -0.6, "magnetic_order": "ferromagnetic", "vCPU_hours": 17, "longest_run": "Our DFT code, r²SCANh relaxation (20 atoms, 32 k-points, spin-polarised, 5 steps): 14 min on 16 vCPUs (AMD EPYC)"}]}, "without_a_value": [{"methods": ["AM05 in VASP"], "why": "Our set-up doesn't run it."}, {"methods": ["optB88-vdW in VASP"], "why": "Our set-up doesn't run it."}, {"methods": ["OFR2 in VASP"], "why": "Our set-up doesn't run it."}, {"methods": ["r²SCAN-L in VASP"], "why": "Our set-up doesn't run it."}, {"methods": ["AFQMC on the volume"], "why": "Our set-up doesn't run it: As it's set up here, AFQMC walks closed shells at one k-point, so it takes only an insulator without moments, and this crystal isn't one."}]}